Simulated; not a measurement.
{"formula": "HgCl2", "space_group": "Pnma", "property": "formation and cohesive energy", "units": {"formation energy": "eV per atom", "cohesive energy": "eV per atom"}, "notes": ["A measured enthalpy of formation is usually for about 298 K, and from the elements in their standard states. It includes zero-point motion and the heat that the compound and its elements take up from 0 K, which a calculated formation energy leaves out.", "The measured volume is a single paper's, mostly at room temperature, and other papers' can differ from it by 1 or 2%.", "The starting structure is a measured one from the Crystallography Open Database, with 12 atoms in the primitive cell.", "A method without structure_from relaxed the crystal itself. Its time sums all of its runs on this crystal, with any search of magnetic orders. A method with structure_from starts from that ground state, whose runs its time leaves out, and so does one with relaxed_again_from, which then relaxes the crystal by its own method. Runs on elements and free atoms, which many crystals share, are mostly left out too. Machines differ, so like runs' times can differ severalfold. K-points are counted before symmetry."], "notes_on_several_methods": [{"methods": ["RPBE", "vdW-DF2", "LAK", "r²SCAN-L"], "note": "Its formation energy is from fcc Hg (space group Fm-3m, not its usual form) and Cl₂ molecules."}], "caution": "Some of these results are doubtful; see the notes after them.", "measured": [{"quantity": "enthalpy of formation", "value": -0.77, "conditions": "at 298 K, taken here to be of the form with space group Pnma", "source": "quoted by Stevanović et al., Physical Review B, 2012", "remark": "Measured enthalpies take mercury as liquid, and the calculation as solid."}, {"quantity": "cohesive energy", "value": 1.82, "conditions": "as an enthalpy, which we made from the first enthalpy of formation above and the elements' measured enthalpies of atomisation at 298 K", "source": "for the elements, Cox et al., CODATA Key Values for Thermodynamics, 1989", "remark": "Vibrations, and the free atoms' spin–orbit coupling, usually put such a value below the cohesive energy that is calculated without them, most of all with light or with heavy elements."}], "calculated": {"learned potentials": [{"method": "MACE-MPA-0 (a learned potential that was trained on PBE), at its own relaxed structure and not DFT's", "program": "UPET 0.3.1; MACE 0.3.16; ASE 3.30", "values": {"formation energy": -0.602}, "minus_measured": {"formation energy": 0.168}, "vCPU_hours": 0.41, "longest_run": "The learned potentials MACE-MPA-0, PET-MAD, PET-OMat and PET-OMATPES, relaxation in each (14 atoms): 69 s on 4 vCPUs (Intel Xeon)", "time_is_shared_with": ["PET-MAD", "PET-OMATPES", "PET-OMat"]}, {"method": "PET-MAD (a learned potential that was trained on r²SCAN), at its own relaxed structure and not DFT's", "program": "UPET 0.3.1; MACE 0.3.16; ASE 3.30", "values": {"formation energy": -0.795}, "minus_measured": {"formation energy": -0.025}, "vCPU_hours": 0.41, "longest_run": "The learned potentials MACE-MPA-0, PET-MAD, PET-OMat and PET-OMATPES, relaxation in each (14 atoms): 69 s on 4 vCPUs (Intel Xeon)", "time_is_shared_with": ["PET-OMATPES", "PET-OMat", "MACE-MPA-0"]}, {"method": "PET-OMat (a learned potential that was trained on PBE), at its own relaxed structure and not DFT's", "program": "UPET 0.3.1; MACE 0.3.16; ASE 3.30", "values": {"formation energy": -0.595}, "minus_measured": {"formation energy": 0.175}, "vCPU_hours": 0.41, "longest_run": "The learned potentials MACE-MPA-0, PET-MAD, PET-OMat and PET-OMATPES, relaxation in each (14 atoms): 69 s on 4 vCPUs (Intel Xeon)", "time_is_shared_with": ["PET-MAD", "PET-OMATPES", "MACE-MPA-0"]}, {"method": "PET-OMATPES (a learned potential that was trained on r²SCAN), at its own relaxed structure and not DFT's", "program": "UPET 0.3.1; MACE 0.3.16; ASE 3.30", "values": {"formation energy": -0.763}, "minus_measured": {"formation energy": 0.007}, "vCPU_hours": 0.41, "longest_run": "The learned potentials MACE-MPA-0, PET-MAD, PET-OMat and PET-OMATPES, relaxation in each (14 atoms): 69 s on 4 vCPUs (Intel Xeon)", "time_is_shared_with": ["PET-MAD", "PET-OMat", "MACE-MPA-0"]}], "the local density approximation": [{"method": "LDA", "program": "our DFT code", "notes": ["Its PAW files were made for PBE, and in tests two programs' LDA formation energies typically differed by 0.01 eV per atom, and by 0.02 in oxides."], "values": {"formation energy": -0.768}, "minus_measured": {"formation energy": 0.002}, "volume_above_measured_percent": -10.8, "vCPU_hours": 0.22, "longest_run": "Our DFT code, LDA relaxation (12 atoms, 30 k-points, 11 steps): 60 s on 4 vCPUs (Intel Xeon)"}], "GGAs": [{"method": "BLYP", "program": "our DFT code", "caution": "Some of these results are doubtful; see the notes after them.", "values": {"formation energy": -0.555}, "minus_measured": {"formation energy": 0.215}, "volume_above_measured_percent": 133.4, "vCPU_hours": 1.1, "longest_run": "Our DFT code, BLYP relaxation, unconverged (12 atoms, 24 k-points, 30 steps): 5.2 min on 4 vCPUs (AMD EPYC)"}, {"method": "PBE", "program": "VASP 6.6.1", "caution": "Some of these results are doubtful; see the notes after them.", "values": {"formation energy": -0.658}, "minus_measured": {"formation energy": 0.112}, "volume_above_measured_percent": 24.2, "notes_on_the_results": {"notes": ["Its formation energy is from simple cubic Hg (space group Pm-3m, not its usual form) and Cl₂ molecules."]}}, {"method": "PBE", "program": "our DFT code", "caution": "Some of these results are doubtful; see the notes after them.", "values": {"formation energy": -0.663}, "minus_measured": {"formation energy": 0.107}, "volume_above_measured_percent": 24.4, "vCPU_hours": 0.48, "longest_run": "Our DFT code, PBE relaxation (12 atoms, 24 k-points, 21 steps): 3.6 min on 4 vCPUs (AMD EPYC)"}, {"method": "PBEsol", "program": "our DFT code", "caution": "Some of these results are doubtful; see the notes after them.", "values": {"formation energy": -0.666}, "minus_measured": {"formation energy": 0.104}, "volume_above_measured_percent": 2.6, "vCPU_hours": 0.54, "longest_run": "Our DFT code, PBEsol relaxation (12 atoms, 24 k-points, 27 steps): 4.1 min on 4 vCPUs (AMD EPYC)"}, {"method": "PBEsol", "program": "VASP 6.6.1", "caution": "Some of these results are doubtful; see the notes after them.", "values": {"formation energy": -0.658}, "minus_measured": {"formation energy": 0.112}, "volume_above_measured_percent": 2.8}, {"method": "revPBE", "program": "our DFT code", "caution": "Some of these results are doubtful; see the notes after them.", "values": {"formation energy": -0.601}, "minus_measured": {"formation energy": 0.169}, "volume_above_measured_percent": 95.4, "vCPU_hours": 0.9, "longest_run": "Our DFT code, revPBE relaxation, unconverged (12 atoms, 24 k-points, 30 steps): 4.1 min on 4 vCPUs (Intel Xeon)"}, {"method": "RPBE", "program": "our DFT code", "caution": "Some of these results are doubtful; see the notes after them.", "values": {"formation energy": -0.607}, "minus_measured": {"formation energy": 0.163}, "volume_above_measured_percent": 77.6, "vCPU_hours": 0.6, "longest_run": "Our DFT code, RPBE relaxation (12 atoms, 24 k-points, 29 steps): 5.7 min on 4 vCPUs (AMD EPYC)"}], "GGAs with dispersion forces": [{"method": "BEEF-vdW", "program": "VASP 6.6.1", "caution": "Some of these results are doubtful; see the notes after them.", "values": {"formation energy": -0.697}, "minus_measured": {"formation energy": 0.073}, "volume_above_measured_percent": 27.5, "notes_on_the_results": {"notes": ["Its formation energy is from fcc Hg (space group Fm-3m, not its usual form; BEEF-vdW hardly binds mercury, so this is a much expanded insulator, and not the metal) and Cl₂ molecules."]}}, {"method": "optB86b-vdW", "program": "VASP 6.6.1", "values": {"formation energy": -0.763}, "minus_measured": {"formation energy": 0.007}, "volume_above_measured_percent": -0.8}, {"method": "optB88-vdW", "program": "VASP 6.6.1", "values": {"formation energy": -0.769}, "minus_measured": {"formation energy": 0.001}, "volume_above_measured_percent": 0.4}, {"method": "PBE+D3", "program": "our DFT code", "values": {"formation energy": -0.729}, "minus_measured": {"formation energy": 0.041}, "volume_above_measured_percent": 1.3, "vCPU_hours": 0.25, "longest_run": "Our DFT code, PBE+D3 relaxation (12 atoms, 24 k-points, 11 steps): 74 s on 4 vCPUs (Intel Xeon)"}, {"method": "rev-vdW-DF2", "program": "VASP 6.6.1", "values": {"formation energy": -0.732}, "minus_measured": {"formation energy": 0.038}, "volume_above_measured_percent": 0.3}, {"method": "revPBE+D3", "program": "our DFT code", "values": {"formation energy": -0.73}, "minus_measured": {"formation energy": 0.04}, "volume_above_measured_percent": 0.4, "vCPU_hours": 0.29, "longest_run": "Our DFT code, revPBE+D3 relaxation (12 atoms, 24 k-points, 12 steps): 86 s on 4 vCPUs (Intel Xeon)"}, {"method": "rVV10", "program": "VASP 6.6.1", "values": {"formation energy": -0.745}, "minus_measured": {"formation energy": 0.025}, "volume_above_measured_percent": -1.2}, {"method": "vdW-DF-cx", "program": "VASP 6.6.1", "values": {"formation energy": -0.723}, "minus_measured": {"formation energy": 0.047}, "volume_above_measured_percent": -1.3}, {"method": "vdW-DF2", "program": "VASP 6.6.1", "values": {"formation energy": -0.685}, "minus_measured": {"formation energy": 0.085}, "volume_above_measured_percent": 10.9}, {"method": "vdW-DF3-opt2", "program": "VASP 6.6.1", "values": {"formation energy": -0.754}, "minus_measured": {"formation energy": 0.016}, "volume_above_measured_percent": -2.0}, {"method": "BEEF-vdW, with its ensemble's spread", "program": "VASP 6.6.1", "relaxed_again_from": "r²SCAN+rVV10", "uncertainty_of_the_calculation": {"formation energy": 0.11}, "values": {"formation energy": -0.697}, "minus_measured": {"formation energy": 0.073}}], "meta-GGAs": [{"method": "LAK", "program": "VASP 6.6.1", "values": {"formation energy": -0.81}, "minus_measured": {"formation energy": -0.04}, "volume_above_measured_percent": 2.7}, {"method": "MS2", "program": "VASP 6.6.1", "values": {"formation energy": -0.655}, "minus_measured": {"formation energy": 0.115}, "volume_above_measured_percent": 5.8}, {"method": "revTPSS", "program": "VASP 6.6.1", "notes": ["In our tests this functional took one or more elements, which it isn't run on, to energies that seem too low by over 0.1 eV per atom. A compound could do the same."], "caution": "Some of these results are doubtful; see the notes after them.", "values": {"formation energy": -0.624}, "minus_measured": {"formation energy": 0.146}, "volume_above_measured_percent": 36.8}, {"method": "r²SCAN", "program": "our DFT code", "values": {"formation energy": -0.796, "cohesive energy": 1.81}, "minus_measured": {"formation energy": -0.026, "cohesive energy": -0.01}, "volume_above_measured_percent": 2.9, "vCPU_hours": 0.34, "longest_run": "Our DFT code, r²SCAN relaxation (12 atoms, 24 k-points, 13 steps): 2.0 min on 4 vCPUs (Intel Xeon)"}, {"method": "r²SCAN", "program": "VASP 6.6.1", "values": {"formation energy": -0.791, "cohesive energy": 1.79}, "minus_measured": {"formation energy": -0.021, "cohesive energy": -0.03}, "volume_above_measured_percent": 3.0}, {"method": "r²SCAN", "program": "ABINIT 10.8.3", "values": {"formation energy": -0.772}, "minus_measured": {"formation energy": -0.002}, "volume_above_measured_percent": 2.9}, {"method": "r²SCAN+D3", "program": "our DFT code", "values": {"formation energy": -0.839}, "minus_measured": {"formation energy": -0.069}, "volume_above_measured_percent": -1.7, "vCPU_hours": 0.49, "longest_run": "Our DFT code, r²SCAN+D3 relaxation (12 atoms, 24 k-points, 17 steps): 3.1 min on 4 vCPUs (Intel Xeon)"}, {"method": "r²SCAN+D4", "program": "our DFT code", "values": {"formation energy": -0.837}, "minus_measured": {"formation energy": -0.067}, "volume_above_measured_percent": -0.7, "vCPU_hours": 0.44, "longest_run": "Our DFT code, r²SCAN+D4 relaxation (12 atoms, 24 k-points, 14 steps): 2.5 min on 4 vCPUs (Intel Xeon)"}, {"method": "r²SCAN+rVV10", "program": "our DFT code", "values": {"formation energy": -0.845, "cohesive energy": 1.97}, "minus_measured": {"formation energy": -0.075, "cohesive energy": 0.15}, "volume_above_measured_percent": -3.6, "vCPU_hours": 0.46, "longest_run": "Our DFT code, r²SCAN+rVV10 relaxation (12 atoms, 24 k-points, 11 steps): 1.7 min on 4 vCPUs (AMD EPYC)"}, {"method": "r²SCAN-L", "program": "VASP 6.6.1", "notes": ["In our tests this functional took one or more elements, which it isn't run on, to energies that seem too low by over 0.1 eV per atom. A compound could do the same."], "values": {"formation energy": -0.758}, "minus_measured": {"formation energy": 0.012}, "volume_above_measured_percent": 3.1}, {"method": "SCAN", "program": "VASP 6.6.1", "values": {"formation energy": -0.761}, "minus_measured": {"formation energy": 0.009}, "volume_above_measured_percent": 1.8}, {"method": "r²SCAN+rVV10, corrected for spin–orbit coupling", "program": "our DFT code", "structure_from": "r²SCAN+rVV10", "spin_orbit_shift_from": {"formation energy": "r²SCAN+rVV10+SOC in our DFT code", "cohesive energy": "r²SCAN+rVV10+SOC in our DFT code"}, "values": {"formation energy": -0.841}, "minus_measured": {"formation energy": -0.071}, "vCPU_hours": 0.13, "longest_run": "Our DFT code, r²SCAN+rVV10+SOC single point with band energies (12 atoms, 24 k-points, bands at 13 k-points): 29 s on 16 vCPUs (AMD EPYC)"}, {"method": "r²SCAN, corrected for spin–orbit coupling", "program": "our DFT code", "structure_from": "r²SCAN", "spin_orbit_shift_from": {"formation energy": "r²SCAN+SOC in our DFT code", "cohesive energy": "r²SCAN+SOC in our DFT code"}, "values": {"formation energy": -0.795}, "minus_measured": {"formation energy": -0.025}, "vCPU_hours": 0.089, "longest_run": "Our DFT code, r²SCAN+SOC single point with band energies (12 atoms, 24 k-points, bands at 13 k-points): 20 s on 16 vCPUs (AMD EPYC)"}], "hybrid functionals": [{"method": "B3LYP", "program": "our DFT code", "caution": "Some of these results are doubtful; see the notes after them.", "values": {"formation energy": -0.659}, "minus_measured": {"formation energy": 0.111}, "volume_above_measured_percent": 38.3, "vCPU_hours": 2.4, "longest_run": "Our DFT code, B3LYP relaxation (12 atoms, 12 k-points, 20 steps): 6.1 min on 16 vCPUs (AMD EPYC)"}, {"method": "HSE06", "program": "our DFT code", "values": {"formation energy": -0.743}, "minus_measured": {"formation energy": 0.027}, "volume_above_measured_percent": 18.6, "vCPU_hours": 3.0, "longest_run": "Our DFT code, HSE06 relaxation (12 atoms, 12 k-points, 11 steps): 4.6 min on 16 vCPUs (AMD EPYC)"}, {"method": "HSE06", "program": "VASP 6.6.1", "values": {"formation energy": -0.738}, "minus_measured": {"formation energy": 0.032}, "volume_above_measured_percent": 16.7}, {"method": "HSE06+D3", "program": "our DFT code", "values": {"formation energy": -0.798}, "minus_measured": {"formation energy": -0.028}, "volume_above_measured_percent": -1.1, "vCPU_hours": 2.0, "longest_run": "Our DFT code, HSE06+D3 relaxation (12 atoms, 12 k-points, 8 steps): 4.1 min on 16 vCPUs (Intel Xeon)"}, {"method": "HSEsol", "program": "our DFT code", "values": {"formation energy": -0.734}, "minus_measured": {"formation energy": 0.036}, "volume_above_measured_percent": 1.0, "vCPU_hours": 1.5, "longest_run": "Our DFT code, HSEsol relaxation (12 atoms, 12 k-points, 6 steps): 3.4 min on 16 vCPUs (Intel Xeon)"}, {"method": "PBE0", "program": "our DFT code", "caution": "Some of these results are doubtful; see the notes after them.", "values": {"formation energy": -0.746}, "minus_measured": {"formation energy": 0.024}, "volume_above_measured_percent": 18.8, "vCPU_hours": 3.7, "longest_run": "Our DFT code, PBE0 relaxation (12 atoms, 12 k-points, 21 steps): 11 min on 16 vCPUs (AMD EPYC)"}, {"method": "r²SCAN0", "program": "our DFT code", "values": {"formation energy": -0.84}, "minus_measured": {"formation energy": -0.07}, "volume_above_measured_percent": 3.5, "vCPU_hours": 1.5, "longest_run": "Our DFT code, r²SCAN0 relaxation (12 atoms, 12 k-points, 7 steps): 3.6 min on 16 vCPUs (AMD EPYC)"}, {"method": "r²SCANh", "program": "our DFT code", "values": {"formation energy": -0.811}, "minus_measured": {"formation energy": -0.041}, "volume_above_measured_percent": 3.4, "vCPU_hours": 1.0, "longest_run": "Our DFT code, r²SCAN relaxation (12 atoms, 24 k-points, 13 steps): 2.0 min on 4 vCPUs (Intel Xeon)"}, {"method": "HSE06, corrected for spin–orbit coupling", "program": "our DFT code", "structure_from": "HSE06", "spin_orbit_shift_from": {"formation energy": "r²SCAN+SOC in our DFT code"}, "caution": "Some of these results are doubtful; see the notes after them.", "values": {"formation energy": -0.744}, "minus_measured": {"formation energy": 0.026}, "vCPU_hours": 1.0, "longest_run": "Our DFT code, HSE06+SOC single point (12 atoms, 12 k-points): 3.3 min on 16 vCPUs (Intel Xeon)"}], "the RPA": [{"method": "RPA", "program": "VASP 6.6.1", "structure_from": "r²SCAN+rVV10", "uncertainty_of_the_calculation": {"formation energy": 0.03, "cohesive energy": 0.06}, "notes": ["The RPA's orbitals, r²SCAN's and not PBEsol's, were chosen here partly because they matched measured energies and volumes slightly better, in tests that may have included this crystal."], "values": {"formation energy": -0.75, "cohesive energy": 1.66}, "minus_measured": {"formation energy": 0.02, "cohesive energy": -0.16}}]}, "without_a_value": [{"methods": ["AM05 in VASP"], "why": "It ran, and gave no value of this that we count. Its report says: Elemental Cl couldn't be calculated in AM05, so there is no formation energy."}, {"methods": ["OFR2 in VASP"], "why": "Our set-up doesn't run it."}, {"methods": ["AFQMC on cohesion"], "why": "Our set-up doesn't run it: Its cell has over 96 electrons to be walked, which is too many for the memory that a run is given here, in the larger basis that a cohesive energy needs."}, {"methods": ["diffusion Monte Carlo on cohesion"], "why": "Our set-up doesn't run it: This tool has no energy for a free atom of Hg."}], "notes_on_the_results": {"notes_on_several_methods": [{"methods": ["BLYP", "PBE", "PBEsol", "revPBE", "RPBE", "BEEF-vdW", "revTPSS", "B3LYP", "HSE06 in our DFT code", "PBE0", "HSE06, corrected for spin–orbit coupling"], "note": "Its relaxation moved far from the starting structure, so its bonding may differ from the real crystal's."}, {"methods": ["BLYP", "PBE", "revPBE", "RPBE", "revTPSS", "B3LYP"], "note": "Its layers, chains or molecules are all but unbound in this functional, so its volume probably depends on where the relaxation stopped."}]}}